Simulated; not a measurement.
{"formula": "V3Ir", "space_group": "Pm-3n", "property": "cell", "units": {"volume": "Å³ per atom", "a": "Å"}, "notes": ["The measured volume is a single paper's, mostly at room temperature, and other papers' can differ from it by 1 or 2%.", "A calculated cell leaves out zero-point and thermal expansion, unless its method names them.", "The starting structure is a measured one from the Crystallography Open Database, with 8 atoms in the primitive cell.", "A method without structure_from relaxed the crystal itself. Its time sums all of its runs on this crystal, with any search of magnetic orders. A method with structure_from starts from that ground state, whose runs its time leaves out, and so does one with relaxed_again_from, which then relaxes the crystal by its own method. Runs on elements and free atoms, which many crystals share, are mostly left out too. Machines differ, so like runs' times can differ severalfold. K-points are counted before symmetry."], "measured": [{"quantity": "volume", "value": 13.7, "conditions": "at an unlisted temperature", "source": "Giessen et al., Journal of the Less-Common Metals 13, 62, 1967; COD 1523683"}, {"quantity": "a", "value": 4.786, "conditions": "at an unlisted temperature", "source": "Giessen et al., Journal of the Less-Common Metals 13, 62, 1967; COD 1523683"}], "calculated": {"learned potentials": [{"method": "MACE-MPA-0 (a learned potential that was trained on PBE), at its own relaxed structure and not DFT's", "program": "UPET 0.3.1; MACE 0.3.16; ASE 3.30", "calculation": "a look by learned potentials", "values": {"volume": 13.43}, "minus_measured": {"volume": -0.27}, "vCPU_hours": 0.37, "longest_run": "The learned potentials MACE-MPA-0, PET-MAD, PET-OMat and PET-OMATPES, relaxation in each (8 atoms): 31 s on 4 vCPUs (AMD EPYC)", "time_is_shared_with": ["PET-OMATPES", "PET-OMat"]}, {"method": "PET-OMat (a learned potential that was trained on PBE), at its own relaxed structure and not DFT's", "program": "UPET 0.3.1; MACE 0.3.16; ASE 3.30", "calculation": "a look by learned potentials", "values": {"volume": 13.69}, "minus_measured": {"volume": -0.01}, "vCPU_hours": 0.37, "longest_run": "The learned potentials MACE-MPA-0, PET-MAD, PET-OMat and PET-OMATPES, relaxation in each (8 atoms): 31 s on 4 vCPUs (AMD EPYC)", "time_is_shared_with": ["PET-OMATPES", "MACE-MPA-0"]}, {"method": "PET-OMATPES (a learned potential that was trained on r²SCAN), at its own relaxed structure and not DFT's", "program": "UPET 0.3.1; MACE 0.3.16; ASE 3.30", "calculation": "a look by learned potentials", "values": {"volume": 13.48}, "minus_measured": {"volume": -0.22}, "vCPU_hours": 0.37, "longest_run": "The learned potentials MACE-MPA-0, PET-MAD, PET-OMat and PET-OMATPES, relaxation in each (8 atoms): 31 s on 4 vCPUs (AMD EPYC)", "time_is_shared_with": ["PET-OMat", "MACE-MPA-0"]}], "the local density approximation": [{"method": "LDA", "program": "our DFT code", "values": {"volume": 12.9, "a": 4.691}, "minus_measured": {"volume": -0.8, "a": -0.095}, "volume_above_measured_percent": -5.8, "vCPU_hours": 0.39, "longest_run": "Our DFT code, LDA single point (16 atoms, 250 k-points, spin-polarised, light settings): 96 s on 4 vCPUs (AMD EPYC)"}], "GGAs": [{"method": "AM05", "program": "VASP 6.6.1", "values": {"volume": 13.17, "a": 4.723}, "minus_measured": {"volume": -0.53, "a": -0.063}, "volume_above_measured_percent": -3.9}, {"method": "BLYP", "program": "our DFT code", "values": {"volume": 14.16, "a": 4.838}, "minus_measured": {"volume": 0.46, "a": 0.052}, "volume_above_measured_percent": 3.3, "vCPU_hours": 0.22, "longest_run": "Our DFT code, BLYP single point (16 atoms, 250 k-points, spin-polarised, light settings): 34 s on 4 vCPUs (AMD EPYC)"}, {"method": "PBE", "program": "VASP 6.6.1", "values": {"volume": 13.68, "a": 4.783}, "minus_measured": {"volume": -0.02, "a": -0.003}, "volume_above_measured_percent": -0.2}, {"method": "PBE", "program": "our DFT code", "values": {"volume": 13.67, "a": 4.782}, "minus_measured": {"volume": -0.03, "a": -0.004}, "volume_above_measured_percent": -0.3, "vCPU_hours": 0.36, "longest_run": "Our DFT code, PBE single point (16 atoms, 250 k-points, spin-polarised, light settings): 1.8 min on 4 vCPUs (Intel Xeon)"}, {"method": "PBEsol", "program": "our DFT code", "values": {"volume": 13.22, "a": 4.729}, "minus_measured": {"volume": -0.48, "a": -0.057}, "volume_above_measured_percent": -3.5, "vCPU_hours": 0.51, "longest_run": "Our DFT code, PBEsol single point (16 atoms, 250 k-points, spin-polarised, light settings): 3.2 min on 4 vCPUs (Intel Xeon)"}, {"method": "PBEsol", "program": "VASP 6.6.1", "values": {"volume": 13.22, "a": 4.729}, "minus_measured": {"volume": -0.48, "a": -0.057}, "volume_above_measured_percent": -3.5}, {"method": "revPBE", "program": "our DFT code", "values": {"volume": 13.85, "a": 4.803}, "minus_measured": {"volume": 0.15, "a": 0.017}, "volume_above_measured_percent": 1.1, "vCPU_hours": 0.41, "longest_run": "Our DFT code, revPBE single point (16 atoms, 250 k-points, spin-polarised, light settings): 1.9 min on 4 vCPUs (Intel Xeon)"}, {"method": "RPBE", "program": "our DFT code", "values": {"volume": 13.92, "a": 4.811}, "minus_measured": {"volume": 0.22, "a": 0.025}, "volume_above_measured_percent": 1.6, "vCPU_hours": 0.33, "longest_run": "Our DFT code, RPBE single point (16 atoms, 250 k-points, spin-polarised, light settings): 51 s on 4 vCPUs (AMD EPYC)"}], "GGAs with dispersion forces": [{"method": "BEEF-vdW", "program": "VASP 6.6.1", "values": {"volume": 13.72, "a": 4.788}, "minus_measured": {"volume": 0.02, "a": 0.002}, "volume_above_measured_percent": 0.1}, {"method": "optB86b-vdW", "program": "VASP 6.6.1", "values": {"volume": 13.42, "a": 4.752}, "minus_measured": {"volume": -0.28, "a": -0.034}, "volume_above_measured_percent": -2.1}, {"method": "optB88-vdW", "program": "VASP 6.6.1", "values": {"volume": 13.6, "a": 4.775}, "minus_measured": {"volume": -0.1, "a": -0.011}, "volume_above_measured_percent": -0.7}, {"method": "PBE+D3", "program": "our DFT code", "values": {"volume": 13.2, "a": 4.727}, "minus_measured": {"volume": -0.5, "a": -0.059}, "volume_above_measured_percent": -3.7, "vCPU_hours": 0.52, "longest_run": "Our DFT code, PBE+D3 single point (16 atoms, 250 k-points, spin-polarised, light settings): 3.3 min on 4 vCPUs (Intel Xeon)"}, {"method": "rev-vdW-DF2", "program": "VASP 6.6.1", "values": {"volume": 13.44, "a": 4.756}, "minus_measured": {"volume": -0.26, "a": -0.03}, "volume_above_measured_percent": -1.9}, {"method": "revPBE+D3", "program": "our DFT code", "values": {"volume": 12.96, "a": 4.698}, "minus_measured": {"volume": -0.74, "a": -0.088}, "volume_above_measured_percent": -5.4, "vCPU_hours": 0.37, "longest_run": "Our DFT code, revPBE+D3 single point (16 atoms, 250 k-points, spin-polarised, light settings): 94 s on 4 vCPUs (AMD EPYC)"}, {"method": "rVV10", "program": "VASP 6.6.1", "values": {"volume": 13.91, "a": 4.81}, "minus_measured": {"volume": 0.21, "a": 0.024}, "volume_above_measured_percent": 1.5}, {"method": "vdW-DF-cx", "program": "VASP 6.6.1", "values": {"volume": 13.27, "a": 4.736}, "minus_measured": {"volume": -0.43, "a": -0.05}, "volume_above_measured_percent": -3.1}, {"method": "vdW-DF2", "program": "VASP 6.6.1", "values": {"volume": 14.46, "a": 4.873}, "minus_measured": {"volume": 0.76, "a": 0.087}, "volume_above_measured_percent": 5.6}, {"method": "vdW-DF3-opt2", "program": "VASP 6.6.1", "values": {"volume": 13.4, "a": 4.751}, "minus_measured": {"volume": -0.3, "a": -0.035}, "volume_above_measured_percent": -2.2}], "meta-GGAs": [{"method": "LAK", "program": "VASP 6.6.1", "values": {"volume": 13.84, "a": 4.802}, "minus_measured": {"volume": 0.14, "a": 0.016}, "volume_above_measured_percent": 1.0}, {"method": "MS2", "program": "VASP 6.6.1", "values": {"volume": 13.32, "a": 4.741}, "minus_measured": {"volume": -0.38, "a": -0.045}, "volume_above_measured_percent": -2.8}, {"method": "OFR2", "program": "VASP 6.6.1", "values": {"volume": 13.3, "a": 4.739}, "minus_measured": {"volume": -0.4, "a": -0.047}, "volume_above_measured_percent": -2.9}, {"method": "revTPSS", "program": "VASP 6.6.1", "values": {"volume": 13.3, "a": 4.739}, "minus_measured": {"volume": -0.4, "a": -0.047}, "volume_above_measured_percent": -2.9}, {"method": "r²SCAN", "program": "our DFT code", "values": {"volume": 13.45, "a": 4.756}, "minus_measured": {"volume": -0.25, "a": -0.03}, "volume_above_measured_percent": -1.9, "vCPU_hours": 0.83, "longest_run": "Our DFT code, r²SCAN single point (16 atoms, 250 k-points, spin-polarised, light settings): 75 s on 16 vCPUs (Intel Xeon)"}, {"method": "r²SCAN", "program": "VASP 6.6.1", "values": {"volume": 13.45, "a": 4.756}, "minus_measured": {"volume": -0.25, "a": -0.03}, "volume_above_measured_percent": -1.9}, {"method": "r²SCAN", "program": "ABINIT 10.8.3", "values": {"volume": 13.52, "a": 4.765}, "minus_measured": {"volume": -0.18, "a": -0.021}, "volume_above_measured_percent": -1.3}, {"method": "r²SCAN+D3", "program": "our DFT code", "values": {"volume": 13.24, "a": 4.732}, "minus_measured": {"volume": -0.46, "a": -0.054}, "volume_above_measured_percent": -3.4, "vCPU_hours": 0.83, "longest_run": "Our DFT code, r²SCAN+D3 single point (8 atoms, 500 k-points, spin-polarised, light settings): 67 s on 4 vCPUs (AMD EPYC)"}, {"method": "r²SCAN+D4", "program": "our DFT code", "values": {"volume": 13.35, "a": 4.745}, "minus_measured": {"volume": -0.35, "a": -0.041}, "volume_above_measured_percent": -2.6, "vCPU_hours": 0.84, "longest_run": "Our DFT code, r²SCAN+D4 single point (8 atoms, 500 k-points, spin-polarised, light settings): 73 s on 4 vCPUs (AMD EPYC)"}, {"method": "r²SCAN+rVV10", "program": "our DFT code", "values": {"volume": 13.35, "a": 4.745}, "minus_measured": {"volume": -0.35, "a": -0.041}, "volume_above_measured_percent": -2.6, "vCPU_hours": 0.62, "longest_run": "Our DFT code, r²SCAN+rVV10 single point (8 atoms, 500 k-points, spin-polarised, light settings): 2.1 min on 4 vCPUs (Intel Xeon)"}, {"method": "r²SCAN-L", "program": "VASP 6.6.1", "values": {"volume": 13.59, "a": 4.773}, "minus_measured": {"volume": -0.11, "a": -0.013}, "volume_above_measured_percent": -0.8}, {"method": "SCAN", "program": "VASP 6.6.1", "values": {"volume": 13.26, "a": 4.734}, "minus_measured": {"volume": -0.44, "a": -0.052}, "volume_above_measured_percent": -3.2}], "hybrid functionals": [{"method": "B3LYP", "program": "our DFT code", "values": {"volume": 13.65, "a": 4.78}, "minus_measured": {"volume": -0.05, "a": -0.006}, "volume_above_measured_percent": -0.4, "vCPU_hours": 1.7, "longest_run": "Our DFT code, B3LYP single point (8 atoms, 108 k-points, spin-polarised): 83 s on 16 vCPUs (AMD EPYC)"}, {"method": "HSE06", "program": "our DFT code", "values": {"volume": 13.23, "a": 4.73}, "minus_measured": {"volume": -0.47, "a": -0.056}, "volume_above_measured_percent": -3.5, "vCPU_hours": 1.8, "longest_run": "Our DFT code, HSE06 single point (8 atoms, 108 k-points, spin-polarised): 77 s on 16 vCPUs (AMD EPYC)"}, {"method": "HSE06+D3", "program": "our DFT code", "values": {"volume": 12.68, "a": 4.663}, "minus_measured": {"volume": -1.02, "a": -0.123}, "volume_above_measured_percent": -7.5, "vCPU_hours": 1.7, "longest_run": "Our DFT code, HSE06+D3 relaxation (8 atoms, 108 k-points, 5 steps): 2.3 min on 16 vCPUs (Intel Xeon)"}, {"method": "HSEsol", "program": "our DFT code", "values": {"volume": 12.95, "a": 4.697}, "minus_measured": {"volume": -0.75, "a": -0.089}, "volume_above_measured_percent": -5.5, "vCPU_hours": 1.9, "longest_run": "Our DFT code, HSEsol single point (8 atoms, 108 k-points, spin-polarised): 1.8 min on 16 vCPUs (Intel Xeon)"}, {"method": "PBE0", "program": "our DFT code", "values": {"volume": 13.23, "a": 4.73}, "minus_measured": {"volume": -0.47, "a": -0.056}, "volume_above_measured_percent": -3.5, "vCPU_hours": 2.3, "longest_run": "Our DFT code, PBE0 single point (8 atoms, 108 k-points, spin-polarised): 2.6 min on 16 vCPUs (AMD EPYC)"}, {"method": "r²SCAN0", "program": "our DFT code", "values": {"volume": 13.13, "a": 4.718}, "minus_measured": {"volume": -0.57, "a": -0.068}, "volume_above_measured_percent": -4.2, "vCPU_hours": 2.1, "longest_run": "Our DFT code, r²SCAN0 single point (8 atoms, 108 k-points, spin-polarised): 2.3 min on 16 vCPUs (AMD EPYC)"}, {"method": "r²SCANh", "program": "our DFT code", "values": {"volume": 13.31, "a": 4.74}, "minus_measured": {"volume": -0.39, "a": -0.046}, "volume_above_measured_percent": -2.9, "vCPU_hours": 1.4, "longest_run": "Our DFT code, r²SCAN single point (16 atoms, 250 k-points, spin-polarised, light settings): 75 s on 16 vCPUs (Intel Xeon)"}]}, "without_a_value": [{"methods": ["PBE+U in our DFT code"], "why": "Our set-up doesn't run it: PBE+U's Hubbard U and elements' energies were fitted to oxides, and don't hold in an alloy."}]}